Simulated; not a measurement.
{"formula": "Rb2S", "space_group": "Fm-3m", "property": "formation and cohesive energy", "units": {"formation energy": "eV per atom", "cohesive energy": "eV per atom"}, "notes": ["A measured enthalpy of formation is usually for about 298 K, and from the elements in their standard states. It includes zero-point motion and the heat that the compound and its elements take up from 0 K, which a calculated formation energy leaves out.", "The measured volume is a single paper's, mostly at room temperature, and other papers' can differ from it by 1 or 2%.", "The starting structure is a measured one from the Crystallography Open Database, with 3 atoms in the primitive cell.", "A method without structure_from relaxed the crystal itself. Its time sums all of its runs on this crystal, with any search of magnetic orders. A method with structure_from starts from that ground state, whose runs its time leaves out, and so does one with relaxed_again_from, which then relaxes the crystal by its own method. Runs on elements and free atoms, which many crystals share, are mostly left out too. Machines differ, so like runs' times can differ severalfold. K-points are counted before symmetry."], "measured": [{"quantity": "enthalpy of formation", "value": -1.25, "conditions": "at 298 K, taken here to be of the form with space group Fm-3m", "source": "quoted by Stevanović et al., Physical Review B, 2012"}, {"quantity": "cohesive energy", "value": 2.77, "conditions": "as an enthalpy, which we made from the first enthalpy of formation above and the elements' measured enthalpies of atomisation at 298 K", "source": "for the elements, Cox et al., CODATA Key Values for Thermodynamics, 1989", "remark": "Vibrations, and the free atoms' spin–orbit coupling, usually put such a value below the cohesive energy that is calculated without them, most of all with light or with heavy elements."}], "calculated": {"learned potentials": [{"method": "MACE-MPA-0 (a learned potential that was trained on PBE), at its own relaxed structure and not DFT's", "program": "UPET 0.3.1; MACE 0.3.16; ASE 3.30", "values": {"formation energy": -1.01}, "minus_measured": {"formation energy": 0.24}, "vCPU_hours": 0.38, "longest_run": "The learned potentials MACE-MPA-0, PET-MAD, PET-OMat and PET-OMATPES, relaxation in each (32 atoms): 1.9 min on 4 vCPUs (AMD EPYC)", "time_is_shared_with": ["PET-MAD", "PET-OMATPES", "PET-OMat"]}, {"method": "PET-MAD (a learned potential that was trained on r²SCAN), at its own relaxed structure and not DFT's", "program": "UPET 0.3.1; MACE 0.3.16; ASE 3.30", "values": {"formation energy": -1.219}, "minus_measured": {"formation energy": 0.031}, "vCPU_hours": 0.38, "longest_run": "The learned potentials MACE-MPA-0, PET-MAD, PET-OMat and PET-OMATPES, relaxation in each (32 atoms): 1.9 min on 4 vCPUs (AMD EPYC)", "time_is_shared_with": ["PET-OMATPES", "PET-OMat", "MACE-MPA-0"]}, {"method": "PET-OMat (a learned potential that was trained on PBE), at its own relaxed structure and not DFT's", "program": "UPET 0.3.1; MACE 0.3.16; ASE 3.30", "values": {"formation energy": -1.002}, "minus_measured": {"formation energy": 0.248}, "vCPU_hours": 0.38, "longest_run": "The learned potentials MACE-MPA-0, PET-MAD, PET-OMat and PET-OMATPES, relaxation in each (32 atoms): 1.9 min on 4 vCPUs (AMD EPYC)", "time_is_shared_with": ["PET-MAD", "PET-OMATPES", "MACE-MPA-0"]}, {"method": "PET-OMATPES (a learned potential that was trained on r²SCAN), at its own relaxed structure and not DFT's", "program": "UPET 0.3.1; MACE 0.3.16; ASE 3.30", "values": {"formation energy": -1.276}, "minus_measured": {"formation energy": -0.026}, "vCPU_hours": 0.38, "longest_run": "The learned potentials MACE-MPA-0, PET-MAD, PET-OMat and PET-OMATPES, relaxation in each (32 atoms): 1.9 min on 4 vCPUs (AMD EPYC)", "time_is_shared_with": ["PET-MAD", "PET-OMat", "MACE-MPA-0"]}], "the local density approximation": [{"method": "LDA", "program": "our DFT code", "notes": ["Its PAW files were made for PBE, and in tests two programs' LDA formation energies typically differed by 0.01 eV per atom, and by 0.02 in oxides."], "values": {"formation energy": -1.098}, "minus_measured": {"formation energy": 0.152}, "volume_above_measured_percent": -4.9, "vCPU_hours": 0.017, "longest_run": "Our DFT code, LDA single point (3 atoms, 5×5×5 k-mesh, spin-polarised): 3 s on 4 vCPUs (AMD EPYC)"}], "GGAs": [{"method": "BLYP", "program": "our DFT code", "values": {"formation energy": -1.117}, "minus_measured": {"formation energy": 0.133}, "volume_above_measured_percent": 13.5, "vCPU_hours": 0.017, "longest_run": "Our DFT code, BLYP relaxation (3 atoms, 5×5×5 k-mesh, 5 steps): 4 s on 4 vCPUs (AMD EPYC)"}, {"method": "PBE", "program": "VASP 6.6.1", "values": {"formation energy": -1.012}, "minus_measured": {"formation energy": 0.238}, "volume_above_measured_percent": 7.4}, {"method": "PBE", "program": "our DFT code", "values": {"formation energy": -1.017}, "minus_measured": {"formation energy": 0.233}, "volume_above_measured_percent": 7.3, "vCPU_hours": 0.018, "longest_run": "Our DFT code, PBE relaxation (3 atoms, 5×5×5 k-mesh, 4 steps): 4 s on 4 vCPUs (AMD EPYC)"}, {"method": "PBEsol", "program": "our DFT code", "values": {"formation energy": -1.032}, "minus_measured": {"formation energy": 0.218}, "volume_above_measured_percent": 0.9, "vCPU_hours": 0.016, "longest_run": "Our DFT code, PBEsol single point (3 atoms, 5×5×5 k-mesh, spin-polarised): 3 s on 4 vCPUs (AMD EPYC)"}, {"method": "PBEsol", "program": "VASP 6.6.1", "values": {"formation energy": -1.028}, "minus_measured": {"formation energy": 0.222}, "volume_above_measured_percent": 1.0}, {"method": "revPBE", "program": "our DFT code", "values": {"formation energy": -0.969}, "minus_measured": {"formation energy": 0.281}, "volume_above_measured_percent": 13.5, "vCPU_hours": 0.018, "longest_run": "Our DFT code, revPBE relaxation (3 atoms, 5×5×5 k-mesh, 5 steps): 4 s on 4 vCPUs (AMD EPYC)"}, {"method": "RPBE", "program": "our DFT code", "values": {"formation energy": -0.962}, "minus_measured": {"formation energy": 0.288}, "volume_above_measured_percent": 15.2, "vCPU_hours": 0.017, "longest_run": "Our DFT code, RPBE single point (3 atoms, 5×5×5 k-mesh, spin-polarised): 3 s on 4 vCPUs (AMD EPYC)"}], "GGAs with dispersion forces": [{"method": "BEEF-vdW", "program": "VASP 6.6.1", "values": {"formation energy": -1.067}, "minus_measured": {"formation energy": 0.183}, "volume_above_measured_percent": 10.3}, {"method": "optB86b-vdW", "program": "VASP 6.6.1", "values": {"formation energy": -1.113}, "minus_measured": {"formation energy": 0.137}, "volume_above_measured_percent": 2.1}, {"method": "optB88-vdW", "program": "VASP 6.6.1", "values": {"formation energy": -1.17}, "minus_measured": {"formation energy": 0.08}, "volume_above_measured_percent": 2.8}, {"method": "PBE+D3", "program": "our DFT code", "values": {"formation energy": -1.084}, "minus_measured": {"formation energy": 0.166}, "volume_above_measured_percent": 2.3, "vCPU_hours": 0.019, "longest_run": "Our DFT code, PBE+D3 relaxation (3 atoms, 5×5×5 k-mesh, 5 steps): 4 s on 4 vCPUs (AMD EPYC)"}, {"method": "rev-vdW-DF2", "program": "VASP 6.6.1", "values": {"formation energy": -1.093}, "minus_measured": {"formation energy": 0.157}, "volume_above_measured_percent": 2.9}, {"method": "revPBE+D3", "program": "our DFT code", "values": {"formation energy": -1.087}, "minus_measured": {"formation energy": 0.163}, "volume_above_measured_percent": 4.3, "vCPU_hours": 0.018, "longest_run": "Our DFT code, revPBE+D3 single point (3 atoms, 5×5×5 k-mesh, spin-polarised): 3 s on 4 vCPUs (AMD EPYC)"}, {"method": "rVV10", "program": "VASP 6.6.1", "values": {"formation energy": -1.114}, "minus_measured": {"formation energy": 0.136}, "volume_above_measured_percent": 3.8}, {"method": "vdW-DF-cx", "program": "VASP 6.6.1", "values": {"formation energy": -1.087}, "minus_measured": {"formation energy": 0.163}, "volume_above_measured_percent": 2.3}, {"method": "vdW-DF2", "program": "VASP 6.6.1", "values": {"formation energy": -1.212}, "minus_measured": {"formation energy": 0.038}, "volume_above_measured_percent": 10.1}, {"method": "vdW-DF3-opt2", "program": "VASP 6.6.1", "values": {"formation energy": -1.098}, "minus_measured": {"formation energy": 0.152}, "volume_above_measured_percent": 1.6}, {"method": "BEEF-vdW, with its ensemble's spread", "program": "VASP 6.6.1", "relaxed_again_from": "r²SCAN+rVV10", "uncertainty_of_the_calculation": {"formation energy": 0.19}, "values": {"formation energy": -1.067}, "minus_measured": {"formation energy": 0.183}}], "meta-GGAs": [{"method": "LAK", "program": "VASP 6.6.1", "values": {"formation energy": -1.24}, "minus_measured": {"formation energy": 0.01}, "volume_above_measured_percent": 3.7}, {"method": "MS2", "program": "VASP 6.6.1", "values": {"formation energy": -1.116}, "minus_measured": {"formation energy": 0.134}, "volume_above_measured_percent": 2.5}, {"method": "revTPSS", "program": "VASP 6.6.1", "notes": ["In our tests this functional took one or more elements, which it isn't run on, to energies that seem too low by over 0.1 eV per atom. A compound could do the same."], "values": {"formation energy": -1.069}, "minus_measured": {"formation energy": 0.181}, "volume_above_measured_percent": 6.5}, {"method": "r²SCAN", "program": "our DFT code", "values": {"formation energy": -1.212, "cohesive energy": 2.7}, "minus_measured": {"formation energy": 0.038, "cohesive energy": -0.07}, "volume_above_measured_percent": 4.8, "vCPU_hours": 0.019, "longest_run": "Our DFT code, r²SCAN relaxation (3 atoms, 7×7×7 k-mesh, 2 steps): 4 s on 4 vCPUs (AMD EPYC)"}, {"method": "r²SCAN", "program": "VASP 6.6.1", "values": {"formation energy": -1.214, "cohesive energy": 2.69}, "minus_measured": {"formation energy": 0.036, "cohesive energy": -0.08}, "volume_above_measured_percent": 4.9}, {"method": "r²SCAN", "program": "ABINIT 10.8.3", "values": {"formation energy": -1.206}, "minus_measured": {"formation energy": 0.044}, "volume_above_measured_percent": 5.7}, {"method": "r²SCAN+D3", "program": "our DFT code", "values": {"formation energy": -1.243}, "minus_measured": {"formation energy": 0.007}, "volume_above_measured_percent": 2.3, "vCPU_hours": 0.02, "longest_run": "Our DFT code, r²SCAN+D3 relaxation (3 atoms, 5×5×5 k-mesh, 4 steps): 4 s on 4 vCPUs (AMD EPYC)"}, {"method": "r²SCAN+D4", "program": "our DFT code", "values": {"formation energy": -1.203}, "minus_measured": {"formation energy": 0.047}, "volume_above_measured_percent": 3.8, "vCPU_hours": 0.019, "longest_run": "Our DFT code, r²SCAN+D4 relaxation (3 atoms, 5×5×5 k-mesh, 4 steps): 4 s on 4 vCPUs (AMD EPYC)"}, {"method": "r²SCAN+rVV10", "program": "our DFT code", "values": {"formation energy": -1.228, "cohesive energy": 2.81}, "minus_measured": {"formation energy": 0.022, "cohesive energy": 0.04}, "volume_above_measured_percent": 2.3, "vCPU_hours": 0.024, "longest_run": "Our DFT code, r²SCAN+rVV10 relaxation (3 atoms, 5×5×5 k-mesh, 4 steps): 6 s on 4 vCPUs (AMD EPYC)"}], "hybrid functionals": [{"method": "B3LYP", "program": "our DFT code", "values": {"formation energy": -1.207}, "minus_measured": {"formation energy": 0.043}, "volume_above_measured_percent": 9.8, "vCPU_hours": 0.096, "longest_run": "Our DFT code, B3LYP relaxation (3 atoms, 4×4×4 k-mesh, 4 steps): 11 s on 16 vCPUs (Intel Xeon)"}, {"method": "HSE06", "program": "our DFT code", "values": {"formation energy": -1.092}, "minus_measured": {"formation energy": 0.158}, "volume_above_measured_percent": 5.3, "vCPU_hours": 0.11, "longest_run": "Our DFT code, HSE06 relaxation (3 atoms, 4×4×4 k-mesh, 4 steps): 14 s on 16 vCPUs (Intel Xeon)"}, {"method": "HSE06", "program": "VASP 6.6.1", "values": {"formation energy": -1.085}, "minus_measured": {"formation energy": 0.165}, "volume_above_measured_percent": 5.3}, {"method": "HSE06+D3", "program": "our DFT code", "values": {"formation energy": -1.217}, "minus_measured": {"formation energy": 0.033}, "volume_above_measured_percent": -2.3, "vCPU_hours": 0.11, "longest_run": "Our DFT code, HSE06 single point with band energies (3 atoms, 5×5×5 k-mesh, bands at 1 k-point): 11 s on 16 vCPUs (AMD EPYC)"}, {"method": "HSEsol", "program": "our DFT code", "values": {"formation energy": -1.116}, "minus_measured": {"formation energy": 0.134}, "volume_above_measured_percent": 0.6, "vCPU_hours": 0.13, "longest_run": "Our DFT code, HSEsol relaxation (3 atoms, 4×4×4 k-mesh, 4 steps): 16 s on 16 vCPUs (AMD EPYC)"}, {"method": "PBE0", "program": "our DFT code", "values": {"formation energy": -1.113}, "minus_measured": {"formation energy": 0.137}, "volume_above_measured_percent": 5.1, "vCPU_hours": 0.1, "longest_run": "Our DFT code, PBE0 single point with band energies (3 atoms, 5×5×5 k-mesh, bands at 1 k-point): 9 s on 16 vCPUs (AMD EPYC)"}, {"method": "r²SCAN0", "program": "our DFT code", "values": {"formation energy": -1.238}, "minus_measured": {"formation energy": 0.012}, "volume_above_measured_percent": 3.8, "vCPU_hours": 0.12, "longest_run": "Our DFT code, r²SCAN0 single point with band energies (3 atoms, 5×5×5 k-mesh, bands at 1 k-point): 12 s on 16 vCPUs (AMD EPYC)"}, {"method": "r²SCANh", "program": "our DFT code", "values": {"formation energy": -1.224}, "minus_measured": {"formation energy": 0.026}, "volume_above_measured_percent": 4.4, "vCPU_hours": 0.11, "longest_run": "Our DFT code, r²SCANh single point with band energies (3 atoms, 5×5×5 k-mesh, bands at 1 k-point): 11 s on 16 vCPUs (Intel Xeon)"}], "the RPA": [{"method": "RPA", "program": "VASP 6.6.1", "structure_from": "r²SCAN+rVV10", "uncertainty_of_the_calculation": {"formation energy": 0.03}, "notes": ["The RPA's orbitals, r²SCAN's and not PBEsol's, were chosen here partly because they matched measured energies and volumes slightly better, in tests that may have included this crystal."], "values": {"formation energy": -1.24}, "minus_measured": {"formation energy": 0.01}}], "quantum Monte Carlo and coupled clusters": [{"method": "AFQMC", "program": "Our DFT code; VASP 6.6.1", "structure_from": "r²SCAN+rVV10", "uncertainty_of_the_calculation": {"cohesive energy": 0.06}, "notes": ["Our DFT code calculated the energy by auxiliary-field quantum Monte Carlo (AFQMC) for the structure that r²SCAN+rVV10 relaxed, in a supercell of 12 atoms at one k-point, with a basis made from PBEsol's orbitals. VASP carried it to the infinite crystal by the random-phase approximation (RPA) on Hartree–Fock orbitals."], "values": {"cohesive energy": 2.77}, "minus_measured": {"cohesive energy": 0.0}}, {"method": "diffusion Monte Carlo", "program": "QMCPACK 4.4.0; Quantum ESPRESSO 7.5", "structure_from": "r²SCAN+rVV10", "uncertainty_of_the_calculation": {"cohesive energy": 0.08}, "values": {"cohesive energy": 2.74}, "minus_measured": {"cohesive energy": -0.03}}]}, "without_a_value": [{"methods": ["AM05 in VASP"], "why": "It ran, and gave no value of this that we count. Its report says: Elemental S couldn't be calculated in AM05, so there is no formation energy."}, {"methods": ["SCAN in VASP"], "why": "Our set-up doesn't run it."}, {"methods": ["r²SCAN-L in VASP"], "why": "Our set-up doesn't run it."}, {"methods": ["OFR2 in VASP"], "why": "Our set-up doesn't run it."}]}